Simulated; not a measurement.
{"formula": "Mg2Sn", "space_group": "Fm-3m", "property": "formation and cohesive energy", "units": {"formation energy": "eV per atom", "cohesive energy": "eV per atom"}, "notes": ["A measured enthalpy of formation is usually for about 298 K, and from the elements in their standard states. It includes zero-point motion and the heat that the compound and its elements take up from 0 K, which a calculated formation energy leaves out.", "The measured volume is a single paper's, mostly at room temperature, and other papers' can differ from it by 1 or 2%.", "The starting structure is a measured one from the Crystallography Open Database, with 3 atoms in the primitive cell.", "A method without structure_from relaxed the crystal itself. Its time sums all of its runs on this crystal, with any search of magnetic orders. A method with structure_from starts from that ground state, whose runs its time leaves out, and so does one with relaxed_again_from, which then relaxes the crystal by its own method. Runs on elements and free atoms, which many crystals share, are mostly left out too. Machines differ, so like runs' times can differ severalfold. K-points are counted before symmetry."], "measured": [{"quantity": "enthalpy of formation", "value": -0.26, "conditions": "taken here to be of the form with space group Fm-3m", "source": "quoted by Li et al., International Journal of Heat and Technology, 2016"}, {"quantity": "cohesive energy", "value": 2.32, "conditions": "as an enthalpy, which we made from the first enthalpy of formation above and the elements' measured enthalpies of atomisation at 298 K", "source": "for the elements, Cox et al., CODATA Key Values for Thermodynamics, 1989", "remark": "Vibrations, and the free atoms' spin–orbit coupling, usually put such a value below the cohesive energy that is calculated without them, most of all with light or with heavy elements."}], "calculated": {"the local density approximation": [{"method": "LDA", "program": "our DFT code", "notes": ["Its PAW files were made for PBE, and in tests two programs' LDA formation energies typically differed by 0.01 eV per atom, and by 0.02 in oxides."], "values": {"formation energy": -0.238}, "minus_measured": {"formation energy": 0.022}, "volume_above_measured_percent": -4.2, "vCPU_hours": 0.028, "longest_run": "Our DFT code, LDA single point with band energies (3 atoms, 9×9×9 k-mesh, bands at 332 k-points): 6 s on 4 vCPUs (AMD EPYC)"}], "GGAs": [{"method": "AM05", "program": "VASP 6.6.1", "values": {"formation energy": -0.167}, "minus_measured": {"formation energy": 0.093}, "volume_above_measured_percent": -0.2}, {"method": "BLYP", "program": "our DFT code", "values": {"formation energy": -0.259}, "minus_measured": {"formation energy": 0.001}, "volume_above_measured_percent": 5.6, "vCPU_hours": 0.024, "longest_run": "Our DFT code, BLYP relaxation (3 atoms, 8×8×8 k-mesh, 4 steps): 4 s on 4 vCPUs (Intel Xeon)"}, {"method": "PBE", "program": "our DFT code", "values": {"formation energy": -0.191}, "minus_measured": {"formation energy": 0.069}, "volume_above_measured_percent": 2.6, "vCPU_hours": 0.02, "longest_run": "Our DFT code, PBE relaxation (3 atoms, 14×14×14 k-mesh, 3 steps): 5 s on 4 vCPUs (AMD EPYC)"}, {"method": "PBEsol", "program": "our DFT code", "values": {"formation energy": -0.207}, "minus_measured": {"formation energy": 0.053}, "volume_above_measured_percent": -0.6, "vCPU_hours": 0.032, "longest_run": "Our DFT code, PBEsol relaxation (3 atoms, 14×14×14 k-mesh, 3 steps): 11 s on 4 vCPUs (AMD EPYC)"}, {"method": "revPBE", "program": "our DFT code", "values": {"formation energy": -0.18}, "minus_measured": {"formation energy": 0.08}, "volume_above_measured_percent": 5.0, "vCPU_hours": 0.02, "longest_run": "Our DFT code, revPBE relaxation (3 atoms, 8×8×8 k-mesh, 4 steps): 4 s on 4 vCPUs (Intel Xeon)"}, {"method": "RPBE", "program": "our DFT code", "values": {"formation energy": -0.174}, "minus_measured": {"formation energy": 0.086}, "volume_above_measured_percent": 5.7, "vCPU_hours": 0.02, "longest_run": "Our DFT code, RPBE relaxation (3 atoms, 14×14×14 k-mesh, 3 steps): 5 s on 4 vCPUs (AMD EPYC)"}], "GGAs with dispersion forces": [{"method": "BEEF-vdW", "program": "VASP 6.6.1", "values": {"formation energy": -0.151}, "minus_measured": {"formation energy": 0.109}, "volume_above_measured_percent": 4.3}, {"method": "optB86b-vdW", "program": "VASP 6.6.1", "values": {"formation energy": -0.22}, "minus_measured": {"formation energy": 0.04}, "volume_above_measured_percent": 0.5}, {"method": "optB88-vdW", "program": "VASP 6.6.1", "values": {"formation energy": -0.257}, "minus_measured": {"formation energy": 0.003}, "volume_above_measured_percent": 1.1}, {"method": "PBE+D3", "program": "our DFT code", "values": {"formation energy": -0.179}, "minus_measured": {"formation energy": 0.081}, "volume_above_measured_percent": -2.1, "vCPU_hours": 0.031, "longest_run": "Our DFT code, PBE+D3 relaxation (3 atoms, 14×14×14 k-mesh, 3 steps): 7 s on 4 vCPUs (AMD EPYC)"}, {"method": "rev-vdW-DF2", "program": "VASP 6.6.1", "values": {"formation energy": -0.228}, "minus_measured": {"formation energy": 0.032}, "volume_above_measured_percent": 0.9}, {"method": "revPBE+D3", "program": "our DFT code", "values": {"formation energy": -0.154}, "minus_measured": {"formation energy": 0.106}, "volume_above_measured_percent": -3.8, "vCPU_hours": 0.026, "longest_run": "Our DFT code, revPBE+D3 relaxation (3 atoms, 14×14×14 k-mesh, 3 steps): 8 s on 4 vCPUs (Intel Xeon)"}, {"method": "rVV10", "program": "VASP 6.6.1", "values": {"formation energy": -0.167}, "minus_measured": {"formation energy": 0.093}, "volume_above_measured_percent": 3.4}, {"method": "vdW-DF-cx", "program": "VASP 6.6.1", "values": {"formation energy": -0.214}, "minus_measured": {"formation energy": 0.046}, "volume_above_measured_percent": 0.4}, {"method": "vdW-DF2", "program": "VASP 6.6.1", "values": {"formation energy": -0.2}, "minus_measured": {"formation energy": 0.06}, "volume_above_measured_percent": 7.8}, {"method": "vdW-DF3-opt2", "program": "VASP 6.6.1", "values": {"formation energy": -0.224}, "minus_measured": {"formation energy": 0.036}, "volume_above_measured_percent": 0.4}], "meta-GGAs": [{"method": "LAK", "program": "VASP 6.6.1", "values": {"formation energy": -0.108}, "minus_measured": {"formation energy": 0.152}, "volume_above_measured_percent": 2.9}, {"method": "MS2", "program": "VASP 6.6.1", "values": {"formation energy": -0.187}, "minus_measured": {"formation energy": 0.073}, "volume_above_measured_percent": -0.1}, {"method": "OFR2", "program": "VASP 6.6.1", "notes": ["In our tests this functional took one or more elements, which it isn't run on, to energies that seem too low by over 0.1 eV per atom. A compound could do the same."], "values": {"formation energy": -0.233}, "minus_measured": {"formation energy": 0.027}, "volume_above_measured_percent": -2.6}, {"method": "r²SCAN", "program": "our DFT code", "values": {"formation energy": -0.26, "cohesive energy": 2.49}, "minus_measured": {"formation energy": 0.0, "cohesive energy": 0.17}, "volume_above_measured_percent": 0.1, "vCPU_hours": 0.022, "longest_run": "Our DFT code, r²SCAN relaxation (3 atoms, 6×6×6 k-mesh, 3 steps): 3 s on 4 vCPUs (Intel Xeon)"}, {"method": "r²SCAN", "program": "VASP 6.6.1", "values": {"formation energy": -0.257, "cohesive energy": 2.47}, "minus_measured": {"formation energy": 0.003, "cohesive energy": 0.15}, "volume_above_measured_percent": -0.4}, {"method": "r²SCAN+D3", "program": "our DFT code", "values": {"formation energy": -0.263}, "minus_measured": {"formation energy": -0.003}, "volume_above_measured_percent": -1.9, "vCPU_hours": 0.022, "longest_run": "Our DFT code, r²SCAN+D3 relaxation (3 atoms, 6×6×6 k-mesh, 4 steps): 7 s on 4 vCPUs (AMD EPYC)"}, {"method": "r²SCAN+D4", "program": "our DFT code", "values": {"formation energy": -0.283}, "minus_measured": {"formation energy": -0.023}, "volume_above_measured_percent": -1.0, "vCPU_hours": 0.027, "longest_run": "Our DFT code, r²SCAN+D4 relaxation (3 atoms, 6×6×6 k-mesh, 4 steps): 7 s on 4 vCPUs (AMD EPYC)"}, {"method": "r²SCAN+rVV10", "program": "our DFT code", "values": {"formation energy": -0.262, "cohesive energy": 2.63}, "minus_measured": {"formation energy": -0.002, "cohesive energy": 0.31}, "volume_above_measured_percent": -0.8, "vCPU_hours": 0.042, "longest_run": "Our DFT code, r²SCAN+rVV10 single point with band energies (3 atoms, 7×7×7 k-mesh, bands at 68 k-points): 7 s on 4 vCPUs (AMD EPYC)"}, {"method": "SCAN", "program": "VASP 6.6.1", "values": {"formation energy": -0.239}, "minus_measured": {"formation energy": 0.021}, "volume_above_measured_percent": -0.7}, {"method": "r²SCAN+rVV10, corrected for spin–orbit coupling", "program": "our DFT code", "structure_from": "r²SCAN+rVV10", "spin_orbit_shift_from": {"formation energy": "r²SCAN+rVV10+SOC in our DFT code"}, "values": {"formation energy": -0.263}, "minus_measured": {"formation energy": -0.003}, "vCPU_hours": 0.0067, "longest_run": "Our DFT code, r²SCAN+rVV10+SOC single point with band energies (3 atoms, 6×6×6 k-mesh, bands at 9 k-points): 6 s on 4 vCPUs (AMD EPYC)"}, {"method": "r²SCAN, corrected for spin–orbit coupling", "program": "our DFT code", "structure_from": "r²SCAN", "spin_orbit_shift_from": {"formation energy": "r²SCAN+SOC in our DFT code"}, "values": {"formation energy": -0.262}, "minus_measured": {"formation energy": -0.002}, "vCPU_hours": 0.0056, "longest_run": "Our DFT code, r²SCAN+SOC single point with band energies (3 atoms, 6×6×6 k-mesh, bands at 9 k-points): 5 s on 4 vCPUs (Intel Xeon)"}], "hybrid functionals": [{"method": "B3LYP", "program": "our DFT code", "values": {"formation energy": -0.313}, "minus_measured": {"formation energy": -0.053}, "volume_above_measured_percent": 2.0, "vCPU_hours": 0.2, "longest_run": "Our DFT code, B3LYP relaxation (3 atoms, 5×5×5 k-mesh, 4 steps): 23 s on 16 vCPUs (AMD EPYC)"}, {"method": "HSE06", "program": "our DFT code", "values": {"formation energy": -0.244}, "minus_measured": {"formation energy": 0.016}, "volume_above_measured_percent": 0.1, "vCPU_hours": 0.11, "longest_run": "Our DFT code, HSE06 relaxation (3 atoms, 5×5×5 k-mesh, 2 steps): 8 s on 16 vCPUs (AMD EPYC)"}, {"method": "HSE06+D3", "program": "our DFT code", "values": {"formation energy": -0.256}, "minus_measured": {"formation energy": 0.004}, "volume_above_measured_percent": -5.2, "vCPU_hours": 0.28, "longest_run": "Our DFT code, HSE06+D3 relaxation (3 atoms, 5×5×5 k-mesh, 4 steps): 32 s on 16 vCPUs (AMD EPYC)"}, {"method": "HSEsol", "program": "our DFT code", "values": {"formation energy": -0.259}, "minus_measured": {"formation energy": 0.001}, "volume_above_measured_percent": -1.7, "vCPU_hours": 0.32, "longest_run": "Our DFT code, HSEsol single point with band energies (3 atoms, 6×6×6 k-mesh, bands at 2 k-points): 41 s on 16 vCPUs (AMD EPYC)"}, {"method": "PBE0", "program": "our DFT code", "values": {"formation energy": -0.253}, "minus_measured": {"formation energy": 0.007}, "volume_above_measured_percent": 0.1, "vCPU_hours": 0.22, "longest_run": "Our DFT code, PBE0 single point with band energies (3 atoms, 6×6×6 k-mesh, bands at 2 k-points): 28 s on 16 vCPUs (AMD EPYC)"}, {"method": "r²SCAN0", "program": "our DFT code", "values": {"formation energy": -0.301}, "minus_measured": {"formation energy": -0.041}, "volume_above_measured_percent": -1.0, "vCPU_hours": 0.24, "longest_run": "Our DFT code, r²SCAN0 single point with band energies (3 atoms, 6×6×6 k-mesh, bands at 2 k-points): 30 s on 16 vCPUs (AMD EPYC)"}, {"method": "r²SCANh", "program": "our DFT code", "values": {"formation energy": -0.278}, "minus_measured": {"formation energy": -0.018}, "volume_above_measured_percent": -0.6, "vCPU_hours": 0.12, "longest_run": "Our DFT code, r²SCANh relaxation (3 atoms, 5×5×5 k-mesh, 3 steps): 12 s on 16 vCPUs (AMD EPYC)"}, {"method": "HSE06, corrected for spin–orbit coupling", "program": "our DFT code", "structure_from": "HSE06", "spin_orbit_shift_from": {"formation energy": "r²SCAN+SOC in our DFT code"}, "values": {"formation energy": -0.245}, "minus_measured": {"formation energy": 0.015}, "vCPU_hours": 0.17, "longest_run": "Our DFT code, HSE06+SOC single point (3 atoms, 6×6×6 k-mesh): 28 s on 16 vCPUs (Intel Xeon)"}]}, "without_a_value": [{"methods": ["revTPSS in VASP"], "why": "Our set-up doesn't run it."}]}